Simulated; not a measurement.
{"formula": "CsTbCdSe3", "space_group": "Cmcm", "property": "cell", "units": {"volume": "Å³ per atom", "a": "Å", "b": "Å", "c": "Å"}, "notes": ["The measured volume is a single paper's, mostly at room temperature, and other papers' can differ from it by 1 or 2%.", "A calculated cell leaves out zero-point and thermal expansion, unless its method names them.", "The starting structure is a measured one from the Crystallography Open Database, with 12 atoms in the primitive cell.", "Our PAW files hold the 4f electrons of Tb in the core, as those of a trivalent ion, so its 4f moments and levels are left out unless a method treats that shell by name.", "A method without structure_from relaxed the crystal itself. Its time sums all of its runs on this crystal, with any search of magnetic orders. A method with structure_from starts from that ground state, whose runs its time leaves out, and so does one with relaxed_again_from, which then relaxes the crystal by its own method. Runs on elements and free atoms, which many crystals share, are mostly left out too. Machines differ, so like runs' times can differ severalfold. K-points are counted before symmetry."], "measured": [{"quantity": "volume", "value": 31.23, "conditions": "at 153 K", "source": "Mitchell et al., Inorganic Chemistry, 2003; COD 4313793"}, {"quantity": "a", "value": 4.261, "conditions": "at 153 K", "source": "Mitchell et al., Inorganic Chemistry, 2003; COD 4313793"}, {"quantity": "b", "value": 15.832, "conditions": "at 153 K", "source": "Mitchell et al., Inorganic Chemistry, 2003; COD 4313793"}, {"quantity": "c", "value": 11.11, "conditions": "at 153 K", "source": "Mitchell et al., Inorganic Chemistry, 2003; COD 4313793"}], "calculated": {"the local density approximation": [{"method": "LDA", "program": "our DFT code", "values": {"volume": 29.14, "a": 4.173, "b": 15.464, "c": 10.836}, "minus_measured": {"volume": -2.09, "a": -0.088, "b": -0.368, "c": -0.274}, "volume_above_measured_percent": -6.7, "vCPU_hours": 0.13, "longest_run": "Our DFT code, LDA relaxation (12 atoms, 48 k-points, 6 steps): 39 s on 4 vCPUs (AMD EPYC)"}], "GGAs": [{"method": "AM05", "program": "VASP 6.6.1", "values": {"volume": 31.68, "a": 4.254, "b": 16.184, "c": 11.044}, "minus_measured": {"volume": 0.45, "a": -0.007, "b": 0.352, "c": -0.066}, "volume_above_measured_percent": 1.5}, {"method": "BLYP", "program": "our DFT code", "values": {"volume": 35.62, "a": 4.41, "b": 16.836, "c": 11.512}, "minus_measured": {"volume": 4.39, "a": 0.149, "b": 1.004, "c": 0.402}, "volume_above_measured_percent": 14.1, "vCPU_hours": 0.19, "longest_run": "Our DFT code, BLYP relaxation (12 atoms, 24 k-points, 8 steps): 55 s on 4 vCPUs (AMD EPYC)"}, {"method": "PBE", "program": "VASP 6.6.1", "values": {"volume": 33.02, "a": 4.315, "b": 16.365, "c": 11.222}, "minus_measured": {"volume": 1.79, "a": 0.054, "b": 0.533, "c": 0.112}, "volume_above_measured_percent": 5.7}, {"method": "PBE", "program": "our DFT code", "values": {"volume": 33.04, "a": 4.314, "b": 16.374, "c": 11.228}, "minus_measured": {"volume": 1.81, "a": 0.053, "b": 0.542, "c": 0.118}, "volume_above_measured_percent": 5.8, "vCPU_hours": 0.14, "longest_run": "Our DFT code, PBE relaxation (12 atoms, 24 k-points, 7 steps): 50 s on 4 vCPUs (AMD EPYC)"}, {"method": "PBEsol", "program": "our DFT code", "values": {"volume": 30.68, "a": 4.228, "b": 15.854, "c": 10.988}, "minus_measured": {"volume": -0.55, "a": -0.033, "b": 0.022, "c": -0.122}, "volume_above_measured_percent": -1.7, "vCPU_hours": 0.12, "longest_run": "Our DFT code, PBEsol relaxation (12 atoms, 24 k-points, 7 steps): 40 s on 4 vCPUs (AMD EPYC)"}, {"method": "PBEsol", "program": "VASP 6.6.1", "values": {"volume": 30.7, "a": 4.23, "b": 15.85, "c": 10.987}, "minus_measured": {"volume": -0.53, "a": -0.031, "b": 0.018, "c": -0.123}, "volume_above_measured_percent": -1.7}, {"method": "revPBE", "program": "our DFT code", "values": {"volume": 34.8, "a": 4.367, "b": 16.82, "c": 11.373}, "minus_measured": {"volume": 3.57, "a": 0.106, "b": 0.988, "c": 0.263}, "volume_above_measured_percent": 11.5, "vCPU_hours": 0.13, "longest_run": "Our DFT code, revPBE relaxation (12 atoms, 24 k-points, 7 steps): 46 s on 4 vCPUs (AMD EPYC)"}, {"method": "RPBE", "program": "our DFT code", "values": {"volume": 35.34, "a": 4.384, "b": 16.932, "c": 11.425}, "minus_measured": {"volume": 4.11, "a": 0.123, "b": 1.1, "c": 0.315}, "volume_above_measured_percent": 13.2, "vCPU_hours": 0.25, "longest_run": "Our DFT code, RPBE relaxation (12 atoms, 24 k-points, 7 steps): 50 s on 4 vCPUs (AMD EPYC)"}], "GGAs with dispersion forces": [{"method": "BEEF-vdW", "program": "VASP 6.6.1", "values": {"volume": 33.57, "a": 4.341, "b": 16.438, "c": 11.293}, "minus_measured": {"volume": 2.34, "a": 0.08, "b": 0.606, "c": 0.183}, "volume_above_measured_percent": 7.5}, {"method": "optB86b-vdW", "program": "VASP 6.6.1", "values": {"volume": 31.04, "a": 4.254, "b": 15.815, "c": 11.072}, "minus_measured": {"volume": -0.19, "a": -0.007, "b": -0.017, "c": -0.038}, "volume_above_measured_percent": -0.6}, {"method": "optB88-vdW", "program": "VASP 6.6.1", "values": {"volume": 31.56, "a": 4.281, "b": 15.877, "c": 11.147}, "minus_measured": {"volume": 0.33, "a": 0.02, "b": 0.045, "c": 0.037}, "volume_above_measured_percent": 1.1}, {"method": "PBE+D3", "program": "our DFT code", "values": {"volume": 31.0, "a": 4.242, "b": 15.871, "c": 11.052}, "minus_measured": {"volume": -0.23, "a": -0.019, "b": 0.039, "c": -0.058}, "volume_above_measured_percent": -0.7, "vCPU_hours": 0.13, "longest_run": "Our DFT code, PBE+D3 relaxation (12 atoms, 24 k-points, 7 steps): 46 s on 4 vCPUs (AMD EPYC)"}, {"method": "rev-vdW-DF2", "program": "VASP 6.6.1", "values": {"volume": 31.16, "a": 4.26, "b": 15.843, "c": 11.083}, "minus_measured": {"volume": -0.07, "a": -0.001, "b": 0.011, "c": -0.027}, "volume_above_measured_percent": -0.2}, {"method": "revPBE+D3", "program": "our DFT code", "values": {"volume": 30.91, "a": 4.222, "b": 15.927, "c": 11.034}, "minus_measured": {"volume": -0.32, "a": -0.039, "b": 0.095, "c": -0.076}, "volume_above_measured_percent": -1.0, "vCPU_hours": 0.13, "longest_run": "Our DFT code, revPBE+D3 relaxation (12 atoms, 24 k-points, 7 steps): 44 s on 4 vCPUs (AMD EPYC)"}, {"method": "rVV10", "program": "VASP 6.6.1", "values": {"volume": 32.03, "a": 4.317, "b": 15.846, "c": 11.237}, "minus_measured": {"volume": 0.8, "a": 0.056, "b": 0.014, "c": 0.127}, "volume_above_measured_percent": 2.6}, {"method": "vdW-DF-cx", "program": "VASP 6.6.1", "values": {"volume": 30.65, "a": 4.233, "b": 15.783, "c": 11.012}, "minus_measured": {"volume": -0.58, "a": -0.028, "b": -0.049, "c": -0.098}, "volume_above_measured_percent": -1.8}, {"method": "vdW-DF2", "program": "VASP 6.6.1", "values": {"volume": 34.68, "a": 4.421, "b": 16.355, "c": 11.511}, "minus_measured": {"volume": 3.45, "a": 0.16, "b": 0.523, "c": 0.401}, "volume_above_measured_percent": 11.0}, {"method": "vdW-DF3-opt2", "program": "VASP 6.6.1", "values": {"volume": 30.84, "a": 4.248, "b": 15.763, "c": 11.052}, "minus_measured": {"volume": -0.39, "a": -0.013, "b": -0.069, "c": -0.058}, "volume_above_measured_percent": -1.3}], "meta-GGAs": [{"method": "LAK", "program": "VASP 6.6.1", "values": {"volume": 33.16, "a": 4.348, "b": 16.147, "c": 11.337}, "minus_measured": {"volume": 1.93, "a": 0.087, "b": 0.315, "c": 0.227}, "volume_above_measured_percent": 6.2}, {"method": "MS2", "program": "VASP 6.6.1", "values": {"volume": 31.71, "a": 4.26, "b": 16.135, "c": 11.073}, "minus_measured": {"volume": 0.48, "a": -0.001, "b": 0.303, "c": -0.037}, "volume_above_measured_percent": 1.5}, {"method": "revTPSS", "program": "VASP 6.6.1", "values": {"volume": 31.88, "a": 4.268, "b": 16.191, "c": 11.073}, "minus_measured": {"volume": 0.65, "a": 0.007, "b": 0.359, "c": -0.037}, "volume_above_measured_percent": 2.1}, {"method": "r²SCAN", "program": "our DFT code", "values": {"volume": 32.18, "a": 4.285, "b": 16.128, "c": 11.176}, "minus_measured": {"volume": 0.95, "a": 0.024, "b": 0.296, "c": 0.066}, "volume_above_measured_percent": 3.1, "vCPU_hours": 0.12, "longest_run": "Our DFT code, r²SCAN single point with band energies (12 atoms, 24 k-points, bands at 8 k-points): 23 s on 4 vCPUs (AMD EPYC)"}, {"method": "r²SCAN", "program": "VASP 6.6.1", "values": {"volume": 32.17, "a": 4.285, "b": 16.119, "c": 11.18}, "minus_measured": {"volume": 0.94, "a": 0.024, "b": 0.287, "c": 0.07}, "volume_above_measured_percent": 3.0}, {"method": "r²SCAN+D3", "program": "our DFT code", "values": {"volume": 31.24, "a": 4.256, "b": 15.867, "c": 11.106}, "minus_measured": {"volume": 0.01, "a": -0.005, "b": 0.035, "c": -0.004}, "volume_above_measured_percent": 0.1, "vCPU_hours": 0.15, "longest_run": "Our DFT code, r²SCAN+D3 relaxation (12 atoms, 24 k-points, 5 steps): 22 s on 4 vCPUs (AMD EPYC)"}, {"method": "r²SCAN+D4", "program": "our DFT code", "values": {"volume": 31.62, "a": 4.267, "b": 15.977, "c": 11.131}, "minus_measured": {"volume": 0.39, "a": 0.006, "b": 0.145, "c": 0.021}, "volume_above_measured_percent": 1.2, "vCPU_hours": 0.12, "longest_run": "Our DFT code, r²SCAN+D4 relaxation (12 atoms, 24 k-points, 5 steps): 23 s on 4 vCPUs (AMD EPYC)"}, {"method": "r²SCAN+rVV10", "program": "our DFT code", "values": {"volume": 31.1, "a": 4.254, "b": 15.818, "c": 11.094}, "minus_measured": {"volume": -0.13, "a": -0.007, "b": -0.014, "c": -0.016}, "volume_above_measured_percent": -0.4, "vCPU_hours": 0.12, "longest_run": "Our DFT code, r²SCAN+rVV10 single point with band energies (12 atoms, 24 k-points, bands at 8 k-points): 24 s on 4 vCPUs (AMD EPYC)"}, {"method": "SCAN", "program": "VASP 6.6.1", "values": {"volume": 31.77, "a": 4.264, "b": 16.072, "c": 11.127}, "minus_measured": {"volume": 0.54, "a": 0.003, "b": 0.24, "c": 0.017}, "volume_above_measured_percent": 1.7}], "hybrid functionals": [{"method": "B3LYP", "program": "our DFT code", "values": {"volume": 34.58, "a": 4.372, "b": 16.626, "c": 11.415}, "minus_measured": {"volume": 3.35, "a": 0.111, "b": 0.794, "c": 0.305}, "volume_above_measured_percent": 10.7, "vCPU_hours": 3.1, "longest_run": "Our DFT code, B3LYP relaxation (12 atoms, 20 k-points, 7 steps): 9.4 min on 16 vCPUs (AMD EPYC)"}, {"method": "HSE06", "program": "our DFT code", "values": {"volume": 32.49, "a": 4.298, "b": 16.21, "c": 11.194}, "minus_measured": {"volume": 1.26, "a": 0.037, "b": 0.378, "c": 0.084}, "volume_above_measured_percent": 4.1, "vCPU_hours": 1.4, "longest_run": "Our DFT code, HSE06 relaxation (12 atoms, 20 k-points, 4 steps): 3.3 min on 16 vCPUs (AMD EPYC)"}, {"method": "HSE06+D3", "program": "our DFT code", "values": {"volume": 29.84, "a": 4.202, "b": 15.536, "c": 10.971}, "minus_measured": {"volume": -1.39, "a": -0.059, "b": -0.296, "c": -0.139}, "volume_above_measured_percent": -4.4, "vCPU_hours": 4.3, "longest_run": "Our DFT code, HSE06+D3 relaxation (12 atoms, 20 k-points, 6 steps): 11 min on 16 vCPUs (Intel Xeon)"}, {"method": "HSEsol", "program": "our DFT code", "values": {"volume": 30.93, "a": 4.236, "b": 15.891, "c": 11.026}, "minus_measured": {"volume": -0.3, "a": -0.025, "b": 0.059, "c": -0.084}, "volume_above_measured_percent": -1.0, "vCPU_hours": 1.7, "longest_run": "Our DFT code, HSEsol relaxation (12 atoms, 20 k-points, 6 steps): 4.8 min on 16 vCPUs (AMD EPYC)"}, {"method": "PBE0", "program": "our DFT code", "values": {"volume": 32.41, "a": 4.294, "b": 16.195, "c": 11.186}, "minus_measured": {"volume": 1.18, "a": 0.033, "b": 0.363, "c": 0.076}, "volume_above_measured_percent": 3.8, "vCPU_hours": 2.7, "longest_run": "Our DFT code, PBE0 relaxation (12 atoms, 20 k-points, 4 steps): 7.0 min on 16 vCPUs (AMD EPYC)"}, {"method": "r²SCAN0", "program": "our DFT code", "values": {"volume": 32.06, "a": 4.278, "b": 16.099, "c": 11.171}, "minus_measured": {"volume": 0.83, "a": 0.017, "b": 0.267, "c": 0.061}, "volume_above_measured_percent": 2.7, "vCPU_hours": 2.1, "longest_run": "Our DFT code, r²SCAN0 relaxation (12 atoms, 20 k-points, 4 steps): 6.2 min on 16 vCPUs (AMD EPYC)"}, {"method": "r²SCANh", "program": "our DFT code", "values": {"volume": 32.13, "a": 4.283, "b": 16.116, "c": 11.173}, "minus_measured": {"volume": 0.9, "a": 0.022, "b": 0.284, "c": 0.063}, "volume_above_measured_percent": 2.9, "vCPU_hours": 1.3, "longest_run": "Our DFT code, r²SCANh relaxation (12 atoms, 20 k-points, 4 steps): 3.3 min on 16 vCPUs (AMD EPYC)"}]}, "without_a_value": [{"methods": ["HSE06 in VASP"], "why": "Our set-up doesn't run it."}, {"methods": ["r²SCAN in ABINIT"], "why": "Our set-up doesn't run it."}, {"methods": ["r²SCAN-L in VASP"], "why": "Our set-up doesn't run it."}, {"methods": ["OFR2 in VASP"], "why": "Our set-up doesn't run it."}]}